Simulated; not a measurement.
{"formula": "Ni2SiO4", "space_group": "Fd-3m", "property": "heat capacity and entropy", "units": {"heat capacity": "J/(K·mol of atoms)"}, "notes": ["A measured heat capacity is at constant pressure, and so tends to lie above one at constant volume. It also includes any share of the spins and of the conduction electrons.", "The starting structure is a measured one from the Crystallography Open Database, with 14 atoms in the primitive cell.", "The ground states with a U are in r²SCAN+U (U = 2.4 eV on Ni).", "Each ground state has the lowest of a few collinear magnetic orders, which needn't be the real crystal's.", "A method without structure_from relaxed the crystal itself. Its time sums all of its runs on this crystal, with any search of magnetic orders. A method with structure_from starts from that ground state, whose runs its time leaves out, and so does one with relaxed_again_from, which then relaxes the crystal by its own method. Runs on elements and free atoms, which many crystals share, are mostly left out too. Machines differ, so like runs' times can differ severalfold. K-points are counted before symmetry."], "measured": [{"quantity": "heat capacity", "value": 17.25, "conditions": "at 298 K", "source": "assessed by Robie and Hemingway, U.S. Geological Survey Bulletin 2131, 1995"}], "calculated": {"learned potentials": [{"method": "PET-OMat, quasi-harmonic to first order, at constant pressure, on a structure that the potential relaxed and DFT didn't, at 300 K", "program": "the learned potential PET-OMat", "relaxed_again_from": "r²SCAN+U", "calculation": "quasi-harmonic phonons in a learned potential", "values": {"heat capacity": 17.9}, "minus_measured": {"heat capacity": 0.6}, "vCPU_hours": 0.073, "longest_run": "The learned potential PET-OMat, relaxation, and quasi-harmonic phonons in supercells (14-atom unit cell): 57 s on 4 vCPUs (AMD EPYC)"}], "GGAs": [{"method": "PBEsol, quasi-harmonic to first order, at constant pressure, with the electrons' part, if any, at 300 K, on the crystal relaxed again in that", "program": "The DFT code; the learned potential PET-OMat", "relaxed_again_from": "r²SCAN+U", "calculation": "quasi-harmonic phonons", "magnetic_order_of_its_ground_state": "antiferromagnetic", "notes": ["Learned potentials only chose its wavevectors and screened its stability."], "values": {"heat capacity": 18.1}, "minus_measured": {"heat capacity": 0.9}, "vCPU_hours": 2.3, "longest_run": "PBEsol single point (28 atoms, 96 k-points, spin-polarised): 77 s on 16 vCPUs (Intel Xeon)"}], "functionals with a Hubbard U": [{"method": "r²SCAN+U, quasi-harmonic to first order, at constant pressure, with the electrons' part, if any, at 300 K", "program": "The DFT code; the learned potential PET-OMat", "structure_from": "r²SCAN+U", "calculation": "quasi-harmonic phonons", "magnetic_order_of_its_ground_state": "antiferromagnetic", "notes": ["Learned potentials only chose its wavevectors and screened its stability."], "values": {"heat capacity": 17.5}, "minus_measured": {"heat capacity": 0.2}, "vCPU_hours": 2.4, "longest_run": "r²SCAN+U single point (28 atoms, 96 k-points, spin-polarised): 33 s on 16 vCPUs (Intel Xeon)"}]}, "without_a_value": [{"methods": ["quasi-harmonic phonons in a learned potential (potential: PET-MAD)"], "why": "Our set-up doesn't run it: PET-MAD learned from calculations without spin."}, {"methods": ["quasi-harmonic phonons in a learned potential (potential: PET-OMAD)"], "why": "Our set-up doesn't run it: PET-OMAD learned from calculations without spin."}]}